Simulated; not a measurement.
{"formula": "PdPb2", "space_group": "I4/mcm", "property": "cell", "units": {"volume": "Å³ per atom", "a": "Å", "c": "Å"}, "notes": ["The measured volume is a single paper's, mostly at room temperature, and other papers' can differ from it by 1 or 2%.", "A calculated cell leaves out zero-point and thermal expansion, unless its method names them.", "The starting structure is a measured one from the Crystallography Open Database, with 6 atoms in the primitive cell.", "A method without structure_from relaxed the crystal itself. Its time sums all of its runs on this crystal, with any search of magnetic orders. A method with structure_from starts from that ground state, whose runs its time leaves out, and so does one with relaxed_again_from, which then relaxes the crystal by its own method. Runs on elements and free atoms, which many crystals share, are mostly left out too. Machines differ, so like runs' times can differ severalfold. K-points are counted before symmetry."], "measured": [{"quantity": "volume", "value": 22.95, "conditions": "at an unlisted temperature", "source": "Havinga et al., Journal of the Less-Common Metals 27, 169, 1972; COD 1524520"}, {"quantity": "a", "value": 6.865, "conditions": "at an unlisted temperature", "source": "Havinga et al., Journal of the Less-Common Metals 27, 169, 1972; COD 1524520"}, {"quantity": "c", "value": 5.844, "conditions": "at an unlisted temperature", "source": "Havinga et al., Journal of the Less-Common Metals 27, 169, 1972; COD 1524520"}], "calculated": {"the local density approximation": [{"method": "LDA", "program": "our DFT code", "values": {"volume": 22.2, "a": 6.801, "c": 5.759}, "minus_measured": {"volume": -0.75, "a": -0.064, "c": -0.085}, "volume_above_measured_percent": -3.3, "vCPU_hours": 0.19, "longest_run": "Our DFT code, LDA single point with band energies (6 atoms, 7×7×7 k-mesh, bands at 150 k-points): 26 s on 4 vCPUs (Intel Xeon)"}], "GGAs": [{"method": "AM05", "program": "VASP 6.6.1", "values": {"volume": 22.95, "a": 6.888, "c": 5.804}, "minus_measured": {"volume": 0.0, "a": 0.023, "c": -0.04}, "volume_above_measured_percent": 0.0}, {"method": "BLYP", "program": "our DFT code", "values": {"volume": 26.46, "a": 7.183, "c": 6.155}, "minus_measured": {"volume": 3.51, "a": 0.318, "c": 0.311}, "volume_above_measured_percent": 15.3, "vCPU_hours": 0.22, "longest_run": "Our DFT code, BLYP relaxation (6 atoms, 576 k-points, 4 steps): 28 s on 4 vCPUs (Intel Xeon)"}, {"method": "PBE", "program": "our DFT code", "values": {"volume": 24.37, "a": 7.028, "c": 5.92}, "minus_measured": {"volume": 1.42, "a": 0.163, "c": 0.076}, "volume_above_measured_percent": 6.2, "vCPU_hours": 0.19, "longest_run": "Our DFT code, PBE relaxation (6 atoms, 9×9×9 k-mesh, 5 steps): 38 s on 4 vCPUs (Intel Xeon)"}, {"method": "PBEsol", "program": "our DFT code", "values": {"volume": 22.91, "a": 6.874, "c": 5.819}, "minus_measured": {"volume": -0.04, "a": 0.009, "c": -0.025}, "volume_above_measured_percent": -0.2, "vCPU_hours": 0.15, "longest_run": "Our DFT code, PBEsol single point with band energies (6 atoms, 7×7×7 k-mesh, bands at 150 k-points): 26 s on 4 vCPUs (Intel Xeon)"}, {"method": "revPBE", "program": "our DFT code", "values": {"volume": 25.0, "a": 7.076, "c": 5.991}, "minus_measured": {"volume": 2.05, "a": 0.211, "c": 0.147}, "volume_above_measured_percent": 8.9, "vCPU_hours": 0.16, "longest_run": "Our DFT code, revPBE relaxation (6 atoms, 256 k-points, 5 steps): 21 s on 4 vCPUs (Intel Xeon)"}, {"method": "RPBE", "program": "our DFT code", "values": {"volume": 25.27, "a": 7.096, "c": 6.023}, "minus_measured": {"volume": 2.32, "a": 0.231, "c": 0.179}, "volume_above_measured_percent": 10.1, "vCPU_hours": 0.25, "longest_run": "Our DFT code, RPBE relaxation (6 atoms, 576 k-points, 4 steps): 32 s on 4 vCPUs (Intel Xeon)"}], "GGAs with dispersion forces": [{"method": "BEEF-vdW", "program": "VASP 6.6.1", "values": {"volume": 25.35, "a": 7.113, "c": 6.011}, "minus_measured": {"volume": 2.4, "a": 0.248, "c": 0.167}, "volume_above_measured_percent": 10.4}, {"method": "optB86b-vdW", "program": "VASP 6.6.1", "values": {"volume": 23.59, "a": 6.944, "c": 5.869}, "minus_measured": {"volume": 0.64, "a": 0.079, "c": 0.025}, "volume_above_measured_percent": 2.8}, {"method": "optB88-vdW", "program": "VASP 6.6.1", "values": {"volume": 24.29, "a": 7.006, "c": 5.938}, "minus_measured": {"volume": 1.34, "a": 0.141, "c": 0.094}, "volume_above_measured_percent": 5.8}, {"method": "PBE+D3", "program": "our DFT code", "values": {"volume": 23.23, "a": 6.918, "c": 5.823}, "minus_measured": {"volume": 0.28, "a": 0.053, "c": -0.021}, "volume_above_measured_percent": 1.2, "vCPU_hours": 0.19, "longest_run": "Our DFT code, PBE+D3 relaxation (6 atoms, 9×9×9 k-mesh, 4 steps): 35 s on 4 vCPUs (Intel Xeon)"}, {"method": "rev-vdW-DF2", "program": "VASP 6.6.1", "values": {"volume": 23.76, "a": 6.959, "c": 5.886}, "minus_measured": {"volume": 0.81, "a": 0.094, "c": 0.042}, "volume_above_measured_percent": 3.5}, {"method": "revPBE+D3", "program": "our DFT code", "values": {"volume": 22.82, "a": 6.881, "c": 5.784}, "minus_measured": {"volume": -0.13, "a": 0.016, "c": -0.06}, "volume_above_measured_percent": -0.6, "vCPU_hours": 0.25, "longest_run": "Our DFT code, revPBE+D3 relaxation (6 atoms, 9×9×9 k-mesh, 4 steps): 34 s on 4 vCPUs (Intel Xeon)"}, {"method": "rVV10", "program": "VASP 6.6.1", "values": {"volume": 25.04, "a": 7.081, "c": 5.992}, "minus_measured": {"volume": 2.09, "a": 0.216, "c": 0.148}, "volume_above_measured_percent": 9.1}, {"method": "vdW-DF-cx", "program": "VASP 6.6.1", "values": {"volume": 23.08, "a": 6.905, "c": 5.81}, "minus_measured": {"volume": 0.13, "a": 0.04, "c": -0.034}, "volume_above_measured_percent": 0.6}, {"method": "vdW-DF2", "program": "VASP 6.6.1", "values": {"volume": 27.69, "a": 7.321, "c": 6.199}, "minus_measured": {"volume": 4.74, "a": 0.456, "c": 0.355}, "volume_above_measured_percent": 20.6}, {"method": "vdW-DF3-opt2", "program": "VASP 6.6.1", "values": {"volume": 23.64, "a": 6.948, "c": 5.877}, "minus_measured": {"volume": 0.69, "a": 0.083, "c": 0.033}, "volume_above_measured_percent": 3.0}], "meta-GGAs": [{"method": "LAK", "program": "VASP 6.6.1", "values": {"volume": 26.53, "a": 7.193, "c": 6.153}, "minus_measured": {"volume": 3.58, "a": 0.328, "c": 0.309}, "volume_above_measured_percent": 15.6}, {"method": "MS2", "program": "VASP 6.6.1", "values": {"volume": 22.73, "a": 6.872, "c": 5.776}, "minus_measured": {"volume": -0.22, "a": 0.007, "c": -0.068}, "volume_above_measured_percent": -1.0}, {"method": "OFR2", "program": "VASP 6.6.1", "values": {"volume": 23.04, "a": 6.863, "c": 5.87}, "minus_measured": {"volume": 0.09, "a": -0.002, "c": 0.026}, "volume_above_measured_percent": 0.4}, {"method": "revTPSS", "program": "VASP 6.6.1", "values": {"volume": 22.92, "a": 6.898, "c": 5.781}, "minus_measured": {"volume": -0.03, "a": 0.033, "c": -0.063}, "volume_above_measured_percent": -0.1}, {"method": "r²SCAN", "program": "our DFT code", "values": {"volume": 23.63, "a": 6.928, "c": 5.908}, "minus_measured": {"volume": 0.68, "a": 0.063, "c": 0.064}, "volume_above_measured_percent": 3.0, "vCPU_hours": 0.23, "longest_run": "Our DFT code, r²SCAN single point with band energies (6 atoms, 7×7×7 k-mesh, bands at 150 k-points): 17 s on 4 vCPUs (AMD EPYC)"}, {"method": "r²SCAN", "program": "VASP 6.6.1", "values": {"volume": 23.66, "a": 6.935, "c": 5.903}, "minus_measured": {"volume": 0.71, "a": 0.07, "c": 0.059}, "volume_above_measured_percent": 3.1}, {"method": "r²SCAN+D3", "program": "our DFT code", "values": {"volume": 23.12, "a": 6.882, "c": 5.859}, "minus_measured": {"volume": 0.17, "a": 0.017, "c": 0.015}, "volume_above_measured_percent": 0.8, "vCPU_hours": 0.24, "longest_run": "Our DFT code, r²SCAN+D3 single point with band energies (6 atoms, 7×7×7 k-mesh, bands at 150 k-points): 29 s on 4 vCPUs (Intel Xeon)"}, {"method": "r²SCAN+D4", "program": "our DFT code", "values": {"volume": 23.34, "a": 6.902, "c": 5.88}, "minus_measured": {"volume": 0.39, "a": 0.037, "c": 0.036}, "volume_above_measured_percent": 1.7, "vCPU_hours": 0.23, "longest_run": "Our DFT code, r²SCAN+D4 single point (12 atoms, 108 k-points, spin-polarised, light settings): 26 s on 4 vCPUs (Intel Xeon)"}, {"method": "r²SCAN+rVV10", "program": "our DFT code", "values": {"volume": 23.15, "a": 6.885, "c": 5.862}, "minus_measured": {"volume": 0.2, "a": 0.02, "c": 0.018}, "volume_above_measured_percent": 0.9, "vCPU_hours": 0.17, "longest_run": "Our DFT code, r²SCAN+rVV10 single point (12 atoms, 108 k-points, spin-polarised, light settings): 24 s on 4 vCPUs (Intel Xeon 6975P-C)"}, {"method": "SCAN", "program": "VASP 6.6.1", "values": {"volume": 23.34, "a": 6.888, "c": 5.904}, "minus_measured": {"volume": 0.39, "a": 0.023, "c": 0.06}, "volume_above_measured_percent": 1.7}], "hybrid functionals": [{"method": "B3LYP", "program": "our DFT code", "values": {"volume": 25.27, "a": 7.025, "c": 6.144}, "minus_measured": {"volume": 2.32, "a": 0.16, "c": 0.3}, "volume_above_measured_percent": 10.1, "vCPU_hours": 2.6, "longest_run": "Our DFT code, B3LYP single point (6 atoms, 5×5×5 k-mesh, spin-polarised): 3.1 min on 16 vCPUs (AMD EPYC)"}, {"method": "HSE06", "program": "our DFT code", "values": {"volume": 23.48, "a": 6.861, "c": 5.986}, "minus_measured": {"volume": 0.53, "a": -0.004, "c": 0.142}, "volume_above_measured_percent": 2.3, "vCPU_hours": 1.2, "longest_run": "Our DFT code, HSE06 relaxation (6 atoms, 5×5×5 k-mesh, 4 steps): 66 s on 16 vCPUs (AMD EPYC)"}, {"method": "HSE06+D3", "program": "our DFT code", "values": {"volume": 21.98, "a": 6.716, "c": 5.848}, "minus_measured": {"volume": -0.97, "a": -0.149, "c": 0.004}, "volume_above_measured_percent": -4.2, "vCPU_hours": 1.3, "longest_run": "Our DFT code, HSE06+D3 relaxation (6 atoms, 5×5×5 k-mesh, 6 steps): 1.8 min on 16 vCPUs (AMD EPYC)"}, {"method": "HSEsol", "program": "our DFT code", "values": {"volume": 22.61, "a": 6.776, "c": 5.91}, "minus_measured": {"volume": -0.34, "a": -0.089, "c": 0.066}, "volume_above_measured_percent": -1.5, "vCPU_hours": 1.3, "longest_run": "Our DFT code, HSEsol relaxation (6 atoms, 5×5×5 k-mesh, 5 steps): 92 s on 16 vCPUs (AMD EPYC)"}, {"method": "PBE0", "program": "our DFT code", "values": {"volume": 23.47, "a": 6.859, "c": 5.985}, "minus_measured": {"volume": 0.52, "a": -0.006, "c": 0.141}, "volume_above_measured_percent": 2.2, "vCPU_hours": 1.9, "longest_run": "Our DFT code, PBE0 relaxation (6 atoms, 5×5×5 k-mesh, 4 steps): 2.7 min on 16 vCPUs (Intel Xeon)"}, {"method": "r²SCAN0", "program": "our DFT code", "values": {"volume": 23.13, "a": 6.804, "c": 5.996}, "minus_measured": {"volume": 0.18, "a": -0.061, "c": 0.152}, "volume_above_measured_percent": 0.8, "vCPU_hours": 2.4, "longest_run": "Our DFT code, r²SCAN0 relaxation (6 atoms, 5×5×5 k-mesh, 5 steps): 3.0 min on 16 vCPUs (AMD EPYC)"}, {"method": "r²SCANh", "program": "our DFT code", "values": {"volume": 23.41, "a": 6.849, "c": 5.989}, "minus_measured": {"volume": 0.46, "a": -0.016, "c": 0.145}, "volume_above_measured_percent": 2.0, "vCPU_hours": 4.4, "longest_run": "Our DFT code, r²SCANh relaxation (6 atoms, 5×5×5 k-mesh, spin-polarised, 5 steps): 5.7 min on 16 vCPUs (AMD EPYC)"}]}}